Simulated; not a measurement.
{"formula": "ZnS", "space_group": "F-43m", "property": "thermal expansion", "units": {"linear thermal expansion": "10⁻⁶/K"}, "notes": ["The starting structure is a measured one from the Crystallography Open Database, with 2 atoms in the primitive cell.", "A method without structure_from relaxed the crystal itself. Its time sums all of its runs on this crystal, with any search of magnetic orders. A method with structure_from starts from that ground state, whose runs its time leaves out, and so does one with relaxed_again_from, which then relaxes the crystal by its own method. Runs on elements and free atoms, which many crystals share, are mostly left out too. Machines differ, so like runs' times can differ severalfold. K-points are counted before symmetry."], "notes_on_several_methods": [{"methods": "all", "note": "This first-order formula was chosen here over the full quasi-harmonic one because it matched measured expansions better, and this crystal may have been among those compared."}], "measured": [{"quantity": "linear thermal expansion", "value": 6.71, "conditions": "at 300 K", "source": "quoted by Adachi, Properties of Semiconductor Alloys, 2009"}], "calculated": {"learned potentials": [{"method": "PET-MAD, quasi-harmonic to first order, on a structure that the potential relaxed and DFT didn't, at 300 K", "program": "the learned potential PET-MAD", "relaxed_again_from": "r²SCAN", "calculation": "quasi-harmonic phonons in a learned potential", "values": {"linear thermal expansion": 7.36}, "minus_measured": {"linear thermal expansion": 0.65}, "vCPU_hours": 0.037, "longest_run": "The learned potential PET-MAD, relaxation, and quasi-harmonic phonons in supercells (2-atom unit cell): 25 s on 4 vCPUs (Intel Xeon)"}, {"method": "PET-OMAD, quasi-harmonic to first order, on a structure that the potential relaxed and DFT didn't, at 300 K", "program": "the learned potential PET-OMAD", "relaxed_again_from": "r²SCAN", "calculation": "quasi-harmonic phonons in a learned potential", "values": {"linear thermal expansion": 6.48}, "minus_measured": {"linear thermal expansion": -0.23}, "vCPU_hours": 0.028, "longest_run": "The learned potential PET-OMAD, relaxation, and quasi-harmonic phonons in supercells (2-atom unit cell): 19 s on 4 vCPUs (Intel Xeon)"}, {"method": "PET-OMat, quasi-harmonic to first order, on a structure that the potential relaxed and DFT didn't, at 300 K", "program": "the learned potential PET-OMat", "relaxed_again_from": "r²SCAN", "calculation": "quasi-harmonic phonons in a learned potential", "values": {"linear thermal expansion": 7.41}, "minus_measured": {"linear thermal expansion": 0.7}, "vCPU_hours": 0.029, "longest_run": "The learned potential PET-OMat, relaxation, and quasi-harmonic phonons in supercells (2-atom unit cell): 20 s on 4 vCPUs (Intel Xeon)"}], "GGAs": [{"method": "PBEsol, quasi-harmonic to first order, at 300 K, on the crystal relaxed again in that", "program": "The DFT code; the learned potential PET-OMAD; the learned potential PET-MAD; the learned potential PET-OMat", "relaxed_again_from": "r²SCAN", "calculation": "quasi-harmonic phonons", "notes": ["Learned potentials only chose its wavevectors and screened its stability."], "values": {"linear thermal expansion": 6.8}, "minus_measured": {"linear thermal expansion": 0.09}, "vCPU_hours": 2.5, "longest_run": "PBEsol single point (12 atoms, 112 k-points): 68 s on 4 vCPUs (Intel Xeon)"}], "meta-GGAs": [{"method": "r²SCAN, quasi-harmonic to first order, at 300 K", "program": "The DFT code; the learned potential PET-OMAD; the learned potential PET-MAD; the learned potential PET-OMat", "structure_from": "r²SCAN", "calculation": "quasi-harmonic phonons", "notes": ["Learned potentials only chose its wavevectors and screened its stability."], "values": {"linear thermal expansion": 7.11}, "minus_measured": {"linear thermal expansion": 0.4}, "vCPU_hours": 4.0, "longest_run": "r²SCAN single point (12 atoms, 70 k-points): 2.0 min on 4 vCPUs (Intel Xeon)"}]}}